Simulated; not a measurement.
{"formula": "V6O13", "space_group": "C2/m", "property": "cell", "units": {"volume": "Å³ per atom", "a": "Å", "b": "Å", "c": "Å", "β": "degrees"}, "notes": ["The measured volume is a single paper's, mostly at room temperature, and other papers' can differ from it by 1 or 2%.", "A calculated cell leaves out zero-point and thermal expansion, unless its method names them.", "The starting structure is a measured one from the Crystallography Open Database, with 19 atoms in the primitive cell.", "The ground states with a U are in r²SCAN+U (U = 1 eV on V) and PBE+U (U = 2.4 eV on V).", "Each ground state has the lowest of a few collinear magnetic orders, which needn't be the real crystal's.", "The measured cell has been carried to the calculated one's setting, which needn't be its paper's.", "A method without structure_from relaxed the crystal itself. Its time sums all of its runs on this crystal, with any search of magnetic orders. A method with structure_from starts from that ground state, whose runs its time leaves out, and so does one with relaxed_again_from, which then relaxes the crystal by its own method. Runs on elements and free atoms, which many crystals share, are mostly left out too. Machines differ, so like runs' times can differ severalfold. K-points are counted before symmetry."], "notes_on_several_methods": [{"methods": ["LDA", "AM05", "BLYP", "PBE", "PBEsol", "revPBE", "RPBE", "BEEF-vdW", "optB86b-vdW", "optB88-vdW", "PBE+D3", "rev-vdW-DF2", "revPBE+D3", "rVV10", "vdW-DF-cx", "vdW-DF2", "vdW-DF3-opt2", "LAK", "MS2", "r²SCAN", "r²SCAN+D3", "r²SCAN+D4", "r²SCAN+rVV10", "SCAN"], "note": "The ground state's runs didn't search the filling of the open d or f shell, so a state of lower energy, perhaps with a gap, may have been missed."}], "measured": [{"quantity": "volume", "value": 11.49, "conditions": "at an unlisted temperature", "source": "Dernier, Materials Research Bulletin 9, 955, 1974; COD 1542187"}, {"quantity": "a", "value": 11.922, "conditions": "at an unlisted temperature", "source": "Dernier, Materials Research Bulletin 9, 955, 1974; COD 1542187"}, {"quantity": "b", "value": 3.68, "conditions": "at an unlisted temperature", "source": "Dernier, Materials Research Bulletin 9, 955, 1974; COD 1542187"}, {"quantity": "c", "value": 10.138, "conditions": "at an unlisted temperature", "source": "Dernier, Materials Research Bulletin 9, 955, 1974; COD 1542187"}, {"quantity": "β", "value": 100.87, "conditions": "at an unlisted temperature", "source": "Dernier, Materials Research Bulletin 9, 955, 1974; COD 1542187"}], "calculated": {"the local density approximation": [{"method": "LDA", "program": "our DFT code", "values": {"volume": 10.81, "a": 11.715, "b": 3.61, "c": 9.891, "β": 100.88}, "minus_measured": {"volume": -0.68, "a": -0.207, "b": -0.07, "c": -0.247, "β": 0.01}, "volume_above_measured_percent": -6.0, "magnetic_order": "antiferromagnetic, undecided", "vCPU_hours": 1.7, "longest_run": "Our DFT code, LDA relaxation (19 atoms, 540 k-points, spin-polarised, 5 steps): 73 s on 16 vCPUs (AMD EPYC)"}], "GGAs": [{"method": "AM05", "program": "VASP 6.6.1", "values": {"volume": 11.22, "a": 11.777, "b": 3.66, "c": 10.066, "β": 100.75}, "minus_measured": {"volume": -0.27, "a": -0.145, "b": -0.02, "c": -0.072, "β": -0.12}, "volume_above_measured_percent": -2.4, "magnetic_order": "antiferromagnetic, undecided"}, {"method": "BLYP", "program": "our DFT code", "values": {"volume": 12.03, "a": 12.045, "b": 3.692, "c": 10.46, "β": 100.72}, "minus_measured": {"volume": 0.54, "a": 0.123, "b": 0.012, "c": 0.322, "β": -0.15}, "volume_above_measured_percent": 4.6, "magnetic_order": "ferromagnetic, undecided", "vCPU_hours": 4.2, "longest_run": "Our DFT code, BLYP single point (19 atoms, 96 k-points, spin-polarised, light settings): 1.8 min on 16 vCPUs (AMD EPYC)"}, {"method": "PBE", "program": "our DFT code", "values": {"volume": 11.64, "a": 11.926, "b": 3.683, "c": 10.25, "β": 100.71}, "minus_measured": {"volume": 0.15, "a": 0.004, "b": 0.003, "c": 0.112, "β": -0.16}, "volume_above_measured_percent": 1.3, "magnetic_order": "ferromagnetic, undecided", "vCPU_hours": 20, "longest_run": "Our DFT code, PBE relaxation (76 atoms, 54 k-points, spin-polarised, 16 steps): 50 min on 16 vCPUs (AMD EPYC)"}, {"method": "PBEsol", "program": "our DFT code", "values": {"volume": 11.19, "a": 11.782, "b": 3.659, "c": 10.04, "β": 100.75}, "minus_measured": {"volume": -0.3, "a": -0.14, "b": -0.021, "c": -0.098, "β": -0.12}, "volume_above_measured_percent": -2.6, "magnetic_order": "antiferromagnetic, undecided", "vCPU_hours": 5.2, "longest_run": "Our DFT code, PBEsol single point (19 atoms, 108 k-points, spin-polarised, light settings): 5.3 min on 4 vCPUs (AMD EPYC)"}, {"method": "revPBE", "program": "our DFT code", "values": {"volume": 11.93, "a": 11.975, "b": 3.693, "c": 10.427, "β": 100.67}, "minus_measured": {"volume": 0.44, "a": 0.053, "b": 0.013, "c": 0.289, "β": -0.2}, "volume_above_measured_percent": 3.7, "magnetic_order": "ferromagnetic, undecided", "vCPU_hours": 5.6, "longest_run": "Our DFT code, revPBE single point (19 atoms, 96 k-points, spin-polarised, light settings): 2.7 min on 4 vCPUs (AMD EPYC)"}, {"method": "RPBE", "program": "our DFT code", "caution": "Some of these results are doubtful; see the notes after them.", "values": {"volume": 14.2, "a": 11.862, "b": 3.654, "c": 12.608, "β": 99.21}, "minus_measured": {"volume": 2.71, "a": -0.06, "b": -0.026, "c": 2.47, "β": -1.66}, "volume_above_measured_percent": 23.5, "magnetic_order": "ferromagnetic, undecided", "vCPU_hours": 10, "longest_run": "Our DFT code, RPBE single point (19 atoms, 80 k-points, spin-polarised, light settings): 6.0 min on 4 vCPUs (Intel Xeon)", "notes_on_the_results": {"notes": ["Its relaxation moved far from the starting structure, so its bonding may differ from the real crystal's."]}}, {"method": "PBEsol, at 300 K with vibrations, on the crystal relaxed again in that", "program": "Our DFT code; the learned potential PET-OMat; the learned potential PET-OMAD; the learned potential PET-MAD", "relaxed_again_from": "r²SCAN+U", "calculation": "quasi-harmonic phonons", "magnetic_order_of_its_ground_state": "ferromagnetic, undecided", "notes": ["Learned potentials only chose its wavevectors and screened its stability."], "values": {"volume": 11.32}, "details": {"volume": "and 11.21 without them"}, "minus_measured": {"volume": -0.17}, "vCPU_hours": 89, "longest_run": "Our DFT code, PBEsol single point (38 atoms, 72 k-points, spin-polarised): 5.7 min on 16 vCPUs (Intel Xeon)"}], "GGAs with dispersion forces": [{"method": "BEEF-vdW", "program": "VASP 6.6.1", "values": {"volume": 11.82, "a": 11.992, "b": 3.673, "c": 10.381, "β": 100.73}, "minus_measured": {"volume": 0.33, "a": 0.07, "b": -0.007, "c": 0.243, "β": -0.14}, "volume_above_measured_percent": 2.8, "magnetic_order": "ferrimagnetic, undecided"}, {"method": "optB86b-vdW", "program": "VASP 6.6.1", "values": {"volume": 11.4, "a": 11.861, "b": 3.673, "c": 10.121, "β": 100.73}, "minus_measured": {"volume": -0.09, "a": -0.061, "b": -0.007, "c": -0.017, "β": -0.14}, "volume_above_measured_percent": -0.8, "magnetic_order": "antiferromagnetic, undecided"}, {"method": "optB88-vdW", "program": "VASP 6.6.1", "values": {"volume": 11.52, "a": 11.923, "b": 3.675, "c": 10.166, "β": 100.73}, "minus_measured": {"volume": 0.03, "a": 0.001, "b": -0.005, "c": 0.028, "β": -0.14}, "volume_above_measured_percent": 0.2, "magnetic_order": "ferromagnetic, undecided"}, {"method": "PBE+D3", "program": "our DFT code", "values": {"volume": 11.44, "a": 11.873, "b": 3.669, "c": 10.156, "β": 100.73}, "minus_measured": {"volume": -0.05, "a": -0.049, "b": -0.011, "c": 0.018, "β": -0.14}, "volume_above_measured_percent": -0.5, "magnetic_order": "ferromagnetic, undecided", "vCPU_hours": 6.0, "longest_run": "Our DFT code, PBE+D3 single point (76 atoms, 160 k-points, spin-polarised): 2.6 min on 16 vCPUs (AMD EPYC)"}, {"method": "rev-vdW-DF2", "program": "VASP 6.6.1", "values": {"volume": 11.43, "a": 11.874, "b": 3.673, "c": 10.132, "β": 100.73}, "minus_measured": {"volume": -0.06, "a": -0.048, "b": -0.007, "c": -0.006, "β": -0.14}, "volume_above_measured_percent": -0.6, "magnetic_order": "antiferromagnetic, undecided"}, {"method": "revPBE+D3", "program": "our DFT code", "values": {"volume": 11.47, "a": 11.879, "b": 3.67, "c": 10.178, "β": 100.74}, "minus_measured": {"volume": -0.02, "a": -0.043, "b": -0.01, "c": 0.04, "β": -0.13}, "volume_above_measured_percent": -0.2, "magnetic_order": "ferromagnetic, undecided", "vCPU_hours": 20, "longest_run": "Our DFT code, revPBE+D3 relaxation (76 atoms, 54 k-points, spin-polarised, 15 steps): 52 min on 16 vCPUs (AMD EPYC)"}, {"method": "rVV10", "program": "VASP 6.6.1", "values": {"volume": 11.75, "a": 11.999, "b": 3.694, "c": 10.25, "β": 100.76}, "minus_measured": {"volume": 0.26, "a": 0.077, "b": 0.014, "c": 0.112, "β": -0.11}, "volume_above_measured_percent": 2.2, "magnetic_order": "ferromagnetic, undecided"}, {"method": "vdW-DF-cx", "program": "VASP 6.6.1", "values": {"volume": 11.3, "a": 11.827, "b": 3.669, "c": 10.075, "β": 100.71}, "minus_measured": {"volume": -0.19, "a": -0.095, "b": -0.011, "c": -0.063, "β": -0.16}, "volume_above_measured_percent": -1.7, "magnetic_order": "ferromagnetic, undecided"}, {"method": "vdW-DF2", "program": "VASP 6.6.1", "values": {"volume": 12.24, "a": 12.16, "b": 3.715, "c": 10.477, "β": 100.77}, "minus_measured": {"volume": 0.75, "a": 0.238, "b": 0.035, "c": 0.339, "β": -0.1}, "volume_above_measured_percent": 6.4, "magnetic_order": "ferromagnetic, undecided"}, {"method": "vdW-DF3-opt2", "program": "VASP 6.6.1", "values": {"volume": 11.36, "a": 11.867, "b": 3.665, "c": 10.101, "β": 100.75}, "minus_measured": {"volume": -0.13, "a": -0.055, "b": -0.015, "c": -0.037, "β": -0.12}, "volume_above_measured_percent": -1.2, "magnetic_order": "antiferromagnetic, undecided"}], "meta-GGAs": [{"method": "LAK", "program": "VASP 6.6.1", "values": {"volume": 11.65, "a": 11.976, "b": 3.668, "c": 10.262, "β": 100.86}, "minus_measured": {"volume": 0.16, "a": 0.054, "b": -0.012, "c": 0.124, "β": -0.01}, "volume_above_measured_percent": 1.4, "magnetic_order": "ferromagnetic, undecided"}, {"method": "MS2", "program": "VASP 6.6.1", "notes": ["In our tests on magnetic metals, MS2's runs in VASP on one structure settled in states up to 0.17 eV per atom apart."], "values": {"volume": 11.41, "a": 11.888, "b": 3.668, "c": 10.117, "β": 100.76}, "minus_measured": {"volume": -0.08, "a": -0.034, "b": -0.012, "c": -0.021, "β": -0.11}, "volume_above_measured_percent": -0.8, "magnetic_order": "ferromagnetic, undecided"}, {"method": "r²SCAN", "program": "our DFT code", "values": {"volume": 11.36, "a": 11.866, "b": 3.656, "c": 10.131, "β": 100.76}, "minus_measured": {"volume": -0.13, "a": -0.056, "b": -0.024, "c": -0.007, "β": -0.11}, "volume_above_measured_percent": -1.2, "magnetic_order": "ferromagnetic, undecided", "vCPU_hours": 3.1, "H100_GPU_hours": 0.0054, "longest_run": "Our DFT code, r²SCAN single point (19 atoms, 96 k-points, spin-polarised, light settings): 2.6 min on 4 vCPUs (Intel Xeon Platinum 8375C)"}, {"method": "r²SCAN", "program": "VASP 6.6.1", "values": {"volume": 11.36, "a": 11.859, "b": 3.659, "c": 10.127, "β": 100.75}, "minus_measured": {"volume": -0.13, "a": -0.063, "b": -0.021, "c": -0.011, "β": -0.12}, "volume_above_measured_percent": -1.2, "magnetic_order": "ferromagnetic, undecided"}, {"method": "r²SCAN+D3", "program": "our DFT code", "values": {"volume": 11.28, "a": 11.84, "b": 3.649, "c": 10.098, "β": 100.75}, "minus_measured": {"volume": -0.21, "a": -0.082, "b": -0.031, "c": -0.04, "β": -0.12}, "volume_above_measured_percent": -1.9, "magnetic_order": "ferromagnetic, undecided", "vCPU_hours": 3.8, "longest_run": "Our DFT code, r²SCAN+D3 single point (38 atoms, 48 k-points, spin-polarised, light settings): 55 s on 16 vCPUs (Intel Xeon)"}, {"method": "r²SCAN+D4", "program": "our DFT code", "values": {"volume": 11.29, "a": 11.845, "b": 3.649, "c": 10.105, "β": 100.75}, "minus_measured": {"volume": -0.2, "a": -0.077, "b": -0.031, "c": -0.033, "β": -0.12}, "volume_above_measured_percent": -1.8, "magnetic_order": "ferromagnetic, undecided", "vCPU_hours": 4.9, "longest_run": "Our DFT code, r²SCAN+D4 relaxation (19 atoms, 200 k-points, spin-polarised, 6 steps): 2.2 min on 16 vCPUs (Intel Xeon)"}, {"method": "r²SCAN+rVV10", "program": "our DFT code", "values": {"volume": 11.28, "a": 11.843, "b": 3.65, "c": 10.094, "β": 100.75}, "minus_measured": {"volume": -0.21, "a": -0.079, "b": -0.03, "c": -0.044, "β": -0.12}, "volume_above_measured_percent": -1.9, "magnetic_order": "ferromagnetic, undecided", "vCPU_hours": 3.4, "H100_GPU_hours": 0.0067, "longest_run": "Our DFT code, r²SCAN+rVV10 single point (19 atoms, 432 k-points, spin-polarised): 6.6 min on 4 vCPUs (AMD EPYC 7R32)"}, {"method": "SCAN", "program": "VASP 6.6.1", "values": {"volume": 11.31, "a": 11.846, "b": 3.653, "c": 10.112, "β": 100.76}, "minus_measured": {"volume": -0.18, "a": -0.076, "b": -0.027, "c": -0.026, "β": -0.11}, "volume_above_measured_percent": -1.6, "magnetic_order": "ferromagnetic, undecided"}], "functionals with a Hubbard U": [{"method": "PBE+U", "program": "our DFT code", "values": {"volume": 11.82, "a": 12.052, "b": 3.695, "c": 10.273, "β": 100.87}, "minus_measured": {"volume": 0.33, "a": 0.13, "b": 0.015, "c": 0.135, "β": 0.0}, "volume_above_measured_percent": 2.9, "magnetic_order": "ferromagnetic, undecided", "vCPU_hours": 9.9, "longest_run": "Our DFT code, PBE+U single point (76 atoms, 24 k-points, spin-polarised, light settings): 8.5 min on 16 vCPUs (AMD EPYC)"}, {"method": "r²SCAN+U", "program": "our DFT code", "values": {"volume": 11.44, "a": 11.919, "b": 3.662, "c": 10.144, "β": 100.83}, "minus_measured": {"volume": -0.05, "a": -0.003, "b": -0.018, "c": 0.006, "β": -0.04}, "volume_above_measured_percent": -0.4, "magnetic_order": "ferromagnetic, undecided", "vCPU_hours": 6.6, "H100_GPU_hours": 0.0013, "longest_run": "Our DFT code, r²SCAN+U relaxation (38 atoms, 60 k-points, spin-polarised, 10 steps): 4.5 min on 16 vCPUs (AMD EPYC)"}], "hybrid functionals": [{"method": "B3LYP", "program": "our DFT code", "values": {"volume": 11.69, "a": 12.004, "b": 3.654, "c": 10.32, "β": 101.01}, "minus_measured": {"volume": 0.2, "a": 0.082, "b": -0.026, "c": 0.182, "β": 0.14}, "volume_above_measured_percent": 1.7, "magnetic_order": "ferromagnetic, undecided", "vCPU_hours": 50, "H100_GPU_hours": 0.017, "longest_run": "Our DFT code, B3LYP relaxation (38 atoms, 24 k-points, spin-polarised, 9 steps): 40 min on 32 vCPUs (AMD EPYC)"}, {"method": "HSE06", "program": "our DFT code", "values": {"volume": 11.37, "a": 11.895, "b": 3.639, "c": 10.167, "β": 100.92}, "minus_measured": {"volume": -0.12, "a": -0.027, "b": -0.041, "c": 0.029, "β": 0.05}, "volume_above_measured_percent": -1.1, "magnetic_order": "ferromagnetic, undecided", "vCPU_hours": 42, "H100_GPU_hours": 0.017, "longest_run": "Our DFT code, HSE06 relaxation (38 atoms, 24 k-points, spin-polarised, 9 steps): 40 min on 32 vCPUs (AMD EPYC)"}, {"method": "HSE06+D3", "program": "our DFT code", "values": {"volume": 11.16, "a": 11.829, "b": 3.624, "c": 10.077, "β": 100.87}, "minus_measured": {"volume": -0.33, "a": -0.093, "b": -0.056, "c": -0.061, "β": 0.0}, "volume_above_measured_percent": -2.9, "magnetic_order": "ferromagnetic, undecided", "vCPU_hours": 47, "H100_GPU_hours": 0.0046, "longest_run": "Our DFT code, HSE06+D3 relaxation (38 atoms, 24 k-points, spin-polarised, 10 steps): 34 min on 32 vCPUs (AMD EPYC)"}, {"method": "HSEsol", "program": "our DFT code", "values": {"volume": 11.08, "a": 11.802, "b": 3.622, "c": 10.034, "β": 100.9}, "minus_measured": {"volume": -0.41, "a": -0.12, "b": -0.058, "c": -0.104, "β": 0.03}, "volume_above_measured_percent": -3.6, "magnetic_order": "ferromagnetic, undecided", "vCPU_hours": 42, "H100_GPU_hours": 0.017, "longest_run": "Our DFT code, HSEsol relaxation (19 atoms, 48 k-points, spin-polarised, 8 steps): 33 min on 16 vCPUs (Intel Xeon)"}, {"method": "r²SCANh", "program": "our DFT code", "values": {"volume": 11.32, "a": 11.88, "b": 3.643, "c": 10.125, "β": 100.89}, "minus_measured": {"volume": -0.17, "a": -0.042, "b": -0.037, "c": -0.013, "β": 0.02}, "volume_above_measured_percent": -1.5, "magnetic_order": "ferromagnetic, undecided", "vCPU_hours": 48, "H100_GPU_hours": 0.017, "longest_run": "Our DFT code, r²SCANh relaxation (19 atoms, 48 k-points, spin-polarised, 9 steps): 34 min on 16 vCPUs (AMD EPYC)"}]}, "without_a_value": [{"methods": ["revTPSS in VASP"], "why": "It gave no result. The electrons did not reach self-consistency."}, {"methods": ["OFR2 in VASP"], "why": "Our set-up doesn't run it."}, {"methods": ["AFQMC on the volume"], "why": "Our set-up doesn't run it: As it's set up here, AFQMC walks closed shells at one k-point, so it takes only an insulator without moments, and this crystal isn't one."}]}